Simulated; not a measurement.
{"formula": "Sb", "space_group": "R-3m", "property": "heat capacity and entropy", "units": {"heat capacity": "J/(K·mol of atoms)", "standard entropy": "J/(K·mol of atoms)"}, "notes": ["A measured heat capacity is at constant pressure, and so tends to lie above one at constant volume. It also includes any share of the spins and of the conduction electrons.", "A measured entropy includes any share of the spins and of the conduction electrons, and what expansion adds, which a value at a fixed volume leaves out.", "The starting structure is a measured one from the Crystallography Open Database, with 2 atoms in the primitive cell.", "A method without structure_from relaxed the crystal itself. Its time sums all of its runs on this crystal, with any search of magnetic orders. A method with structure_from starts from that ground state, whose runs its time leaves out, and so does one with relaxed_again_from, which then relaxes the crystal by its own method. Runs on elements and free atoms, which many crystals share, are mostly left out too. Machines differ, so like runs' times can differ severalfold. K-points are counted before symmetry."], "measured": [{"quantity": "heat capacity", "value": 25.2, "conditions": "at 298.15 K", "source": "quoted by the CRC Handbook of Chemistry and Physics, 2000"}, {"quantity": "standard entropy", "value": 45.7, "conditions": "at 298.15 K", "source": "quoted by the CRC Handbook of Chemistry and Physics, 2000"}], "calculated": {"meta-GGAs": [{"method": "r²SCAN+rVV10, quasi-harmonic to first order, at constant pressure, with the electrons' part, if any, at 300 K", "program": "The DFT code; the learned potential PET-OMAD; the learned potential PET-MAD; the learned potential PET-OMat", "structure_from": "r²SCAN+rVV10", "calculation": "quasi-harmonic phonons", "notes": ["Learned potentials only chose its wavevectors and screened its stability."], "values": {"heat capacity": 24.7}, "minus_measured": {"heat capacity": -0.5}, "vCPU_hours": 12, "longest_run": "r²SCAN+rVV10 single point (8 atoms, 128 k-points): 96 s on 16 vCPUs (Intel Xeon)"}]}, "without_a_value": [{"methods": ["quasi-harmonic phonons (functional: PBEsol)"], "why": "Our set-up doesn't run it: A crystal of layers, chains or molecules needs r2SCAN for its expansion, since that comes with the dispersion that holds them together."}, {"methods": ["quasi-harmonic phonons in a learned potential (potential: PET-MAD)", "quasi-harmonic phonons in a learned potential (potential: PET-OMAD)", "quasi-harmonic phonons in a learned potential (potential: PET-OMat)"], "why": "Our set-up doesn't run it: These potentials have no dispersion, so they give no expansion for a crystal of layers, chains or molecules."}]}